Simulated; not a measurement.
{"formula": "Ba3MgNb2O9", "space_group": "P-3m1", "property": "cell", "units": {"volume": "Å³ per atom", "a": "Å", "c": "Å"}, "notes": ["The measured volume is a single paper's, mostly at room temperature, and other papers' can differ from it by 1 or 2%.", "A calculated cell leaves out zero-point and thermal expansion, unless its method names them.", "The starting structure is a measured one from the Crystallography Open Database, with 15 atoms in the primitive cell.", "A method without structure_from relaxed the crystal itself. Its time sums all of its runs on this crystal, with any search of magnetic orders. A method with structure_from starts from that ground state, whose runs its time leaves out, and so does one with relaxed_again_from, which then relaxes the crystal by its own method. Runs on elements and free atoms, which many crystals share, are mostly left out too. Machines differ, so like runs' times can differ severalfold. K-points are counted before symmetry."], "measured": [{"quantity": "volume", "value": 13.65, "conditions": "at an unlisted temperature", "source": "Lufaso, Chemistry of Materials, 2004; COD 4000398"}, {"quantity": "a", "value": 5.775, "conditions": "at an unlisted temperature", "source": "Lufaso, Chemistry of Materials, 2004; COD 4000398"}, {"quantity": "c", "value": 7.088, "conditions": "at an unlisted temperature", "source": "Lufaso, Chemistry of Materials, 2004; COD 4000398"}], "calculated": {"the local density approximation": [{"method": "LDA", "program": "dft", "values": {"volume": 13.1, "a": 5.696, "c": 6.992}, "minus_measured": {"volume": -0.55, "a": -0.079, "c": -0.096}, "volume_above_measured_percent": -4.0, "vCPU_hours": 0.06, "longest_run": "LDA relaxation (15 atoms, 4×4×4 k-mesh, 8 steps): 13 s on 4 vCPUs (Intel Xeon)"}], "GGAs": [{"method": "BLYP", "program": "dft", "values": {"volume": 14.47, "a": 5.889, "c": 7.227}, "minus_measured": {"volume": 0.82, "a": 0.114, "c": 0.139}, "volume_above_measured_percent": 6.0, "vCPU_hours": 0.071, "longest_run": "BLYP relaxation (15 atoms, 4×4×4 k-mesh, 7 steps): 14 s on 4 vCPUs (Intel Xeon)"}, {"method": "PBE", "program": "dft", "values": {"volume": 14.0, "a": 5.824, "c": 7.147}, "minus_measured": {"volume": 0.35, "a": 0.049, "c": 0.059}, "volume_above_measured_percent": 2.6, "vCPU_hours": 0.066, "longest_run": "PBE relaxation (15 atoms, 4×4×4 k-mesh, 6 steps): 12 s on 4 vCPUs (Intel Xeon)"}, {"method": "PBEsol", "program": "dft", "values": {"volume": 13.48, "a": 5.751, "c": 7.059}, "minus_measured": {"volume": -0.17, "a": -0.024, "c": -0.029}, "volume_above_measured_percent": -1.2, "vCPU_hours": 0.069, "longest_run": "PBEsol relaxation (15 atoms, 4×4×4 k-mesh, 7 steps): 13 s on 4 vCPUs (Intel Xeon)"}, {"method": "revPBE", "program": "dft", "values": {"volume": 14.31, "a": 5.867, "c": 7.199}, "minus_measured": {"volume": 0.66, "a": 0.092, "c": 0.111}, "volume_above_measured_percent": 4.8, "vCPU_hours": 0.073, "longest_run": "revPBE relaxation (15 atoms, 4×4×4 k-mesh, 6 steps): 14 s on 4 vCPUs (Intel Xeon)"}, {"method": "RPBE", "program": "dft", "values": {"volume": 14.42, "a": 5.883, "c": 7.218}, "minus_measured": {"volume": 0.77, "a": 0.108, "c": 0.13}, "volume_above_measured_percent": 5.7, "vCPU_hours": 0.063, "longest_run": "RPBE relaxation (15 atoms, 4×4×4 k-mesh, 6 steps): 14 s on 4 vCPUs (Intel Xeon)"}], "GGAs with dispersion forces": [{"method": "PBE+D3", "program": "dft", "values": {"volume": 13.69, "a": 5.781, "c": 7.095}, "minus_measured": {"volume": 0.04, "a": 0.006, "c": 0.007}, "volume_above_measured_percent": 0.3, "vCPU_hours": 0.064, "longest_run": "PBE+D3 relaxation (15 atoms, 4×4×4 k-mesh, 5 steps): 12 s on 4 vCPUs (Intel Xeon)"}, {"method": "revPBE+D3", "program": "dft", "values": {"volume": 13.71, "a": 5.785, "c": 7.099}, "minus_measured": {"volume": 0.06, "a": 0.01, "c": 0.011}, "volume_above_measured_percent": 0.5, "vCPU_hours": 0.062, "longest_run": "revPBE+D3 single point (15 atoms, 243 k-points): 11 s on 4 vCPUs (Intel Xeon)"}], "meta-GGAs": [{"method": "r²SCAN", "program": "dft", "values": {"volume": 13.72, "a": 5.785, "c": 7.1}, "minus_measured": {"volume": 0.07, "a": 0.01, "c": 0.012}, "volume_above_measured_percent": 0.5, "vCPU_hours": 0.072, "longest_run": "r²SCAN relaxation (15 atoms, 4×4×4 k-mesh, 5 steps): 13 s on 4 vCPUs (Intel Xeon)"}, {"method": "r²SCAN+D3", "program": "dft", "values": {"volume": 13.58, "a": 5.765, "c": 7.076}, "minus_measured": {"volume": -0.07, "a": -0.01, "c": -0.012}, "volume_above_measured_percent": -0.5, "vCPU_hours": 0.081, "longest_run": "r²SCAN+D3 relaxation (15 atoms, 4×4×4 k-mesh, 6 steps): 15 s on 4 vCPUs (Intel Xeon)"}, {"method": "r²SCAN+D4", "program": "dft", "values": {"volume": 13.63, "a": 5.773, "c": 7.085}, "minus_measured": {"volume": -0.02, "a": -0.002, "c": -0.003}, "volume_above_measured_percent": -0.1, "vCPU_hours": 0.068, "longest_run": "r²SCAN+D4 single point (15 atoms, 4×4×4 k-mesh, spin-polarised): 12 s on 4 vCPUs (Intel Xeon)"}, {"method": "r²SCAN+rVV10", "program": "dft", "values": {"volume": 13.58, "a": 5.765, "c": 7.076}, "minus_measured": {"volume": -0.07, "a": -0.01, "c": -0.012}, "volume_above_measured_percent": -0.5, "vCPU_hours": 0.096, "longest_run": "r²SCAN+rVV10 single point with band energies (15 atoms, 4×4×4 k-mesh, bands at 39 k-points): 13 s on 4 vCPUs (Intel Xeon)"}], "hybrid functionals": [{"method": "B3LYP", "program": "dft", "values": {"volume": 14.04, "a": 5.83, "c": 7.156}, "minus_measured": {"volume": 0.39, "a": 0.055, "c": 0.068}, "volume_above_measured_percent": 2.9, "vCPU_hours": 0.28, "longest_run": "B3LYP single point with band energies (15 atoms, 36 k-points, bands at 1 k-point): 25 s on 16 vCPUs (AMD EPYC)"}, {"method": "HSE06", "program": "dft", "values": {"volume": 13.61, "a": 5.77, "c": 7.083}, "minus_measured": {"volume": -0.04, "a": -0.005, "c": -0.005}, "volume_above_measured_percent": -0.3, "vCPU_hours": 0.21, "longest_run": "HSE06 relaxation (15 atoms, 18 k-points, 6 steps): 17 s on 16 vCPUs (AMD EPYC)"}, {"method": "HSE06+D3", "program": "dft", "values": {"volume": 13.21, "a": 5.712, "c": 7.013}, "minus_measured": {"volume": -0.44, "a": -0.063, "c": -0.075}, "volume_above_measured_percent": -3.2, "vCPU_hours": 0.24, "longest_run": "HSE06+D3 relaxation (15 atoms, 18 k-points, 7 steps): 18 s on 16 vCPUs (AMD EPYC)"}, {"method": "HSEsol", "program": "dft", "values": {"volume": 13.27, "a": 5.721, "c": 7.024}, "minus_measured": {"volume": -0.38, "a": -0.054, "c": -0.064}, "volume_above_measured_percent": -2.8, "vCPU_hours": 0.59, "longest_run": "HSEsol relaxation (15 atoms, 18 k-points, 7 steps): 79 s on 16 vCPUs (Intel Xeon)"}, {"method": "PBE0", "program": "dft", "values": {"volume": 13.61, "a": 5.769, "c": 7.082}, "minus_measured": {"volume": -0.04, "a": -0.006, "c": -0.006}, "volume_above_measured_percent": -0.3, "vCPU_hours": 0.27, "longest_run": "PBE0 relaxation (15 atoms, 18 k-points, 6 steps): 29 s on 16 vCPUs (Intel Xeon)"}, {"method": "r²SCAN0", "program": "dft", "values": {"volume": 13.49, "a": 5.752, "c": 7.061}, "minus_measured": {"volume": -0.16, "a": -0.023, "c": -0.027}, "volume_above_measured_percent": -1.2, "vCPU_hours": 0.3, "longest_run": "r²SCAN0 relaxation (15 atoms, 18 k-points, 6 steps): 26 s on 16 vCPUs (AMD EPYC)"}, {"method": "r²SCANh", "program": "dft", "values": {"volume": 13.63, "a": 5.772, "c": 7.084}, "minus_measured": {"volume": -0.02, "a": -0.003, "c": -0.004}, "volume_above_measured_percent": -0.2, "vCPU_hours": 0.26, "longest_run": "r²SCANh single point with band energies (15 atoms, 36 k-points, bands at 2 k-points): 21 s on 16 vCPUs (Intel Xeon)"}]}}